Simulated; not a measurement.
{"formula": "CoCr2O4", "space_group": "Fd-3m", "property": "magnetic order and moments", "units": {"net spin moment": "μB per formula unit"}, "notes": ["A real order can be non-collinear, or repeat over a longer distance than any of the few arrangements that are calculated.", "A measured moment includes the orbital part, which a calculation without spin–orbit coupling leaves out.", "The measured volume is a single paper's, mostly at room temperature, and other papers' can differ from it by 1 or 2%.", "A ground state's magnetic order is among collinear orders.", "A ground state's net spin moment is of the spins alone.", "A hybrid's magnetic order is among a few collinear orders from r²SCAN's search.", "The starting structure is a measured one from the Crystallography Open Database, with 14 atoms in the primitive cell.", "The ground states with a U are in r²SCAN+U (U = 2.3 eV on Co and 1 eV on Cr) and PBE+U (U = 3.32 eV on Co and 2.8 eV on Cr).", "Each ground state has the lowest of a few collinear magnetic orders, which needn't be the real crystal's.", "A method without structure_from relaxed the crystal itself. Its time sums all of its runs on this crystal, with any search of magnetic orders. A method with structure_from starts from that ground state, whose runs its time leaves out, and so does one with relaxed_again_from, which then relaxes the crystal by its own method. Runs on elements and free atoms, which many crystals share, are mostly left out too. Machines differ, so like runs' times can differ severalfold. K-points are counted before symmetry."], "caution": "Some of these results are doubtful; see the notes after them.", "measured": [{"quantity": "magnetic order", "value": "ferrimagnetic", "conditions": "in a conical pattern, by neutron scattering, on a single crystal, at low temperature", "source": "quoted by Kassem et al., arXiv:2305.17856, 2023"}, {"quantity": "net moment", "value": 0.08, "conditions": "the net moment of a conical spiral, on a single crystal", "source": "quoted by Heuver et al., arXiv:1508.02165, 2015"}], "calculated": {"the local density approximation": [{"method": "LDA", "program": "our DFT code", "qualified_as": {"magnetic order": "its energy against the other sort of order wasn't established"}, "notes": ["The ground state's runs didn't search the filling of the open d or f shell, so a state of lower energy, perhaps with a gap, may have been missed."], "values": {"magnetic order": "ferrimagnetic", "net spin moment": 0.0}, "minus_measured": {"net spin moment": -0.08}, "volume_above_measured_percent": -8.3, "vCPU_hours": 3.0, "longest_run": "Our DFT code, LDA single point (28 atoms, 432 k-points, spin-polarised): 2.3 min on 16 vCPUs (AMD EPYC)"}], "GGAs": [{"method": "AM05", "program": "VASP 6.6.1", "notes": ["The ground state's runs didn't search the filling of the open d or f shell, so a state of lower energy, perhaps with a gap, may have been missed."], "values": {"magnetic order": "ferrimagnetic", "net spin moment": 0.0}, "minus_measured": {"net spin moment": -0.08}, "volume_above_measured_percent": -4.2}, {"method": "BLYP", "program": "our DFT code", "values": {"magnetic order": "ferrimagnetic", "net spin moment": 3.0}, "minus_measured": {"net spin moment": 2.92}, "volume_above_measured_percent": 4.2, "vCPU_hours": 0.51, "longest_run": "Our DFT code, BLYP single point (28 atoms, 32 k-points, spin-polarised, light settings): 45 s on 4 vCPUs (AMD EPYC)"}, {"method": "PBE", "program": "VASP 6.6.1", "values": {"magnetic order": "ferrimagnetic", "net spin moment": 0.0}, "minus_measured": {"net spin moment": -0.08}, "volume_above_measured_percent": 0.4}, {"method": "PBE", "program": "our DFT code", "values": {"magnetic order": "ferrimagnetic", "net spin moment": 0.0}, "minus_measured": {"net spin moment": -0.08}, "volume_above_measured_percent": 0.2, "vCPU_hours": 0.71, "longest_run": "Our DFT code, PBE single point with band energies (14 atoms, 7×7×7 k-mesh, bands at 39 k-points, spin-polarised): 56 s on 4 vCPUs (AMD EPYC)"}, {"method": "PBEsol", "program": "our DFT code", "values": {"magnetic order": "ferrimagnetic", "net spin moment": 0.0}, "minus_measured": {"net spin moment": -0.08}, "volume_above_measured_percent": -4.2, "vCPU_hours": 1.4, "longest_run": "Our DFT code, PBEsol relaxation (28 atoms, 64 k-points, spin-polarised, 7 steps): 1.9 min on 16 vCPUs (AMD EPYC)"}, {"method": "PBEsol", "program": "VASP 6.6.1", "values": {"magnetic order": "ferrimagnetic", "net spin moment": 0.0}, "minus_measured": {"net spin moment": -0.08}, "volume_above_measured_percent": -4.2}, {"method": "revPBE", "program": "our DFT code", "qualified_as": {"magnetic order": "undecided"}, "values": {"magnetic order": "ferrimagnetic", "net spin moment": 3.0}, "minus_measured": {"net spin moment": 2.92}, "volume_above_measured_percent": 3.1, "vCPU_hours": 0.68, "longest_run": "Our DFT code, revPBE single point (14 atoms, 8×8×8 k-mesh, spin-polarised): 48 s on 4 vCPUs (Intel Xeon)"}, {"method": "RPBE", "program": "our DFT code", "values": {"magnetic order": "ferrimagnetic", "net spin moment": 3.0}, "minus_measured": {"net spin moment": 2.92}, "volume_above_measured_percent": 4.0, "vCPU_hours": 0.58, "longest_run": "Our DFT code, RPBE relaxation (14 atoms, 5×5×5 k-mesh, spin-polarised, 4 steps): 58 s on 4 vCPUs (Intel Xeon)"}], "GGAs with dispersion forces": [{"method": "BEEF-vdW", "program": "VASP 6.6.1", "values": {"magnetic order": "ferrimagnetic", "net spin moment": 3.0}, "minus_measured": {"net spin moment": 2.92}, "volume_above_measured_percent": 3.0}, {"method": "optB86b-vdW", "program": "VASP 6.6.1", "values": {"magnetic order": "ferrimagnetic", "net spin moment": 0.0}, "minus_measured": {"net spin moment": -0.08}, "volume_above_measured_percent": -1.8}, {"method": "optB88-vdW", "program": "VASP 6.6.1", "values": {"magnetic order": "ferrimagnetic", "net spin moment": 0.0}, "minus_measured": {"net spin moment": -0.08}, "volume_above_measured_percent": -0.5}, {"method": "PBE+D3", "program": "our DFT code", "caution": "Some of these results are doubtful; see the notes after them.", "values": {"magnetic order": "ferrimagnetic", "net spin moment": 0.0}, "minus_measured": {"net spin moment": -0.08}, "volume_above_measured_percent": -1.6, "vCPU_hours": 1.3, "longest_run": "Our DFT code, PBE+D3 relaxation (28 atoms, 64 k-points, spin-polarised, 7 steps): 2.5 min on 16 vCPUs (AMD EPYC)"}, {"method": "rev-vdW-DF2", "program": "VASP 6.6.1", "values": {"magnetic order": "ferrimagnetic", "net spin moment": 0.0}, "minus_measured": {"net spin moment": -0.08}, "volume_above_measured_percent": -1.6}, {"method": "revPBE+D3", "program": "our DFT code", "caution": "Some of these results are doubtful; see the notes after them.", "values": {"magnetic order": "ferrimagnetic", "net spin moment": 0.0}, "minus_measured": {"net spin moment": -0.08}, "volume_above_measured_percent": -1.1, "vCPU_hours": 2.2, "longest_run": "Our DFT code, revPBE+D3 relaxation (28 atoms, 64 k-points, spin-polarised, 7 steps): 5.7 min on 16 vCPUs (Intel Xeon)"}, {"method": "rVV10", "program": "VASP 6.6.1", "qualified_as": {"magnetic order": "undecided"}, "values": {"magnetic order": "ferrimagnetic", "net spin moment": 0.0}, "minus_measured": {"net spin moment": -0.08}, "volume_above_measured_percent": 1.7}, {"method": "vdW-DF-cx", "program": "VASP 6.6.1", "values": {"magnetic order": "ferrimagnetic", "net spin moment": 0.0}, "minus_measured": {"net spin moment": -0.08}, "volume_above_measured_percent": -2.9}, {"method": "vdW-DF2", "program": "VASP 6.6.1", "qualified_as": {"magnetic order": "undecided"}, "values": {"magnetic order": "ferrimagnetic", "net spin moment": 3.0}, "minus_measured": {"net spin moment": 2.92}, "volume_above_measured_percent": 6.9}, {"method": "vdW-DF3-opt2", "program": "VASP 6.6.1", "values": {"magnetic order": "ferrimagnetic", "net spin moment": 0.0}, "minus_measured": {"net spin moment": -0.08}, "volume_above_measured_percent": -2.1}], "meta-GGAs": [{"method": "LAK", "program": "VASP 6.6.1", "values": {"magnetic order": "ferrimagnetic", "net spin moment": 3.0}, "minus_measured": {"net spin moment": 2.92}, "volume_above_measured_percent": 2.7}, {"method": "MS2", "program": "VASP 6.6.1", "qualified_as": {"magnetic order": "undecided"}, "values": {"magnetic order": "ferrimagnetic", "net spin moment": 0.0}, "minus_measured": {"net spin moment": -0.08}, "volume_above_measured_percent": -0.6}, {"method": "r²SCAN", "program": "our DFT code", "values": {"magnetic order": "ferrimagnetic", "net spin moment": 3.0}, "minus_measured": {"net spin moment": 2.92}, "volume_above_measured_percent": -0.7, "vCPU_hours": 0.61, "longest_run": "Our DFT code, r²SCAN relaxation (14 atoms, 4×4×4 k-mesh, spin-polarised, 4 steps): 68 s on 4 vCPUs (Intel Xeon)"}, {"method": "r²SCAN", "program": "VASP 6.6.1", "values": {"magnetic order": "ferrimagnetic", "net spin moment": 3.0}, "minus_measured": {"net spin moment": 2.92}, "volume_above_measured_percent": -0.6}, {"method": "r²SCAN+D3", "program": "our DFT code", "caution": "Some of these results are doubtful; see the notes after them.", "values": {"magnetic order": "ferrimagnetic", "net spin moment": 3.0}, "minus_measured": {"net spin moment": 2.92}, "volume_above_measured_percent": -1.5, "vCPU_hours": 0.65, "longest_run": "Our DFT code, r²SCAN+D3 single point (14 atoms, 7×7×7 k-mesh, spin-polarised): 50 s on 4 vCPUs (Intel Xeon)"}, {"method": "r²SCAN+D4", "program": "our DFT code", "values": {"magnetic order": "ferrimagnetic", "net spin moment": 3.0}, "minus_measured": {"net spin moment": 2.92}, "volume_above_measured_percent": -1.6, "vCPU_hours": 0.77, "longest_run": "Our DFT code, r²SCAN+D4 relaxation (14 atoms, 4×4×4 k-mesh, spin-polarised, 7 steps): 67 s on 4 vCPUs (AMD EPYC)"}, {"method": "r²SCAN+rVV10", "program": "our DFT code", "values": {"magnetic order": "ferrimagnetic", "net spin moment": 3.0}, "minus_measured": {"net spin moment": 2.92}, "volume_above_measured_percent": -1.5, "vCPU_hours": 1.4, "longest_run": "Our DFT code, r²SCAN+rVV10 relaxation (28 atoms, 36 k-points, spin-polarised, 7 steps): 2.1 min on 16 vCPUs (Intel Xeon)"}], "functionals with a Hubbard U": [{"method": "PBE+U", "program": "our DFT code", "values": {"magnetic order": "ferrimagnetic", "net spin moment": 3.0}, "minus_measured": {"net spin moment": 2.92}, "volume_above_measured_percent": 3.7, "vCPU_hours": 0.51, "longest_run": "Our DFT code, PBE+U single point (14 atoms, 4×4×4 k-mesh, spin-polarised, light settings): 43 s on 4 vCPUs (Intel Xeon)"}, {"method": "r²SCAN+U", "program": "our DFT code", "values": {"magnetic order": "ferrimagnetic", "net spin moment": 3.0}, "minus_measured": {"net spin moment": 2.92}, "volume_above_measured_percent": 0.6, "vCPU_hours": 0.8, "longest_run": "Our DFT code, r²SCAN+U relaxation (14 atoms, 4×4×4 k-mesh, spin-polarised, 5 steps): 80 s on 4 vCPUs (Intel Xeon)"}], "hybrid functionals": [{"method": "B3LYP", "program": "our DFT code", "values": {"magnetic order": "ferrimagnetic", "net spin moment": 3.0}, "minus_measured": {"net spin moment": 2.92}, "volume_above_measured_percent": 2.4, "vCPU_hours": 3.4, "longest_run": "Our DFT code, B3LYP relaxation (14 atoms, 4×4×4 k-mesh, spin-polarised, 6 steps): 3.9 min on 16 vCPUs (Intel Xeon)"}, {"method": "HSE06", "program": "our DFT code", "values": {"magnetic order": "ferrimagnetic", "net spin moment": 3.0}, "minus_measured": {"net spin moment": 2.92}, "volume_above_measured_percent": -0.2, "vCPU_hours": 3.2, "longest_run": "Our DFT code, HSE06 relaxation (14 atoms, 4×4×4 k-mesh, spin-polarised, 4 steps): 2.5 min on 16 vCPUs (Intel Xeon)"}, {"method": "HSE06+D3", "program": "our DFT code", "caution": "Some of these results are doubtful; see the notes after them.", "values": {"magnetic order": "ferrimagnetic", "net spin moment": 3.0}, "minus_measured": {"net spin moment": 2.92}, "volume_above_measured_percent": -2.0, "vCPU_hours": 4.1, "longest_run": "Our DFT code, HSE06+D3 relaxation (14 atoms, 4×4×4 k-mesh, spin-polarised, 4 steps): 3.3 min on 16 vCPUs (Intel Xeon)"}, {"method": "HSEsol", "program": "our DFT code", "values": {"magnetic order": "ferrimagnetic", "net spin moment": 3.0}, "minus_measured": {"net spin moment": 2.92}, "volume_above_measured_percent": -2.9, "vCPU_hours": 3.6, "longest_run": "Our DFT code, HSEsol single point (14 atoms, 4×4×4 k-mesh, spin-polarised): 2.8 min on 16 vCPUs (Intel Xeon)"}, {"method": "PBE0", "program": "our DFT code", "values": {"magnetic order": "ferrimagnetic", "net spin moment": 3.0}, "minus_measured": {"net spin moment": 2.92}, "volume_above_measured_percent": -0.2, "vCPU_hours": 3.7, "longest_run": "Our DFT code, PBE0 relaxation (14 atoms, 4×4×4 k-mesh, spin-polarised, 4 steps): 3.5 min on 16 vCPUs (AMD EPYC)"}, {"method": "r²SCAN0", "program": "our DFT code", "values": {"magnetic order": "ferrimagnetic", "net spin moment": 3.0}, "minus_measured": {"net spin moment": 2.92}, "volume_above_measured_percent": -1.1, "vCPU_hours": 4.0, "longest_run": "Our DFT code, r²SCAN0 single point (14 atoms, 4×4×4 k-mesh, spin-polarised): 2.9 min on 16 vCPUs (Intel Xeon)"}, {"method": "r²SCANh", "program": "our DFT code", "values": {"magnetic order": "ferrimagnetic", "net spin moment": 3.0}, "minus_measured": {"net spin moment": 2.92}, "volume_above_measured_percent": -0.8, "vCPU_hours": 2.8, "longest_run": "Our DFT code, r²SCANh relaxation (14 atoms, 4×4×4 k-mesh, spin-polarised, 4 steps): 1.9 min on 16 vCPUs (Intel Xeon)"}]}, "without_a_value": [{"methods": ["SCAN in VASP"], "why": "Our set-up doesn't run it."}, {"methods": ["r²SCAN-L in VASP"], "why": "Our set-up doesn't run it."}, {"methods": ["OFR2 in VASP"], "why": "Our set-up doesn't run it."}], "notes_on_the_results": {"notes_on_several_methods": [{"methods": ["PBE+D3", "revPBE+D3", "r²SCAN+D3", "HSE06+D3"], "note": "D3's coefficients change steeply with this crystal's size, which may have given it a false cell, energy, modulus or magnetic order."}]}}